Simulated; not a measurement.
{"formula": "RbBiGeS4", "space_group": "P2_1/c", "property": "cell", "units": {"volume": "Å³ per atom", "a": "Å", "b": "Å", "c": "Å", "β": "degrees"}, "notes": ["The measured volume is a single paper's, mostly at room temperature, and other papers' can differ from it by 1 or 2%.", "A calculated cell leaves out zero-point and thermal expansion, unless its method names them.", "The starting structure is a measured one from the Crystallography Open Database, with 28 atoms in the primitive cell.", "The measured cell has been carried to the calculated one's setting, which needn't be its paper's.", "A method without structure_from relaxed the crystal itself. Its time sums all of its runs on this crystal, with any search of magnetic orders. A method with structure_from starts from that ground state, whose runs its time leaves out, and so does one with relaxed_again_from, which then relaxes the crystal by its own method. Runs on elements and free atoms, which many crystals share, are mostly left out too. Machines differ, so like runs' times can differ severalfold. K-points are counted before symmetry."], "measured": [{"quantity": "volume", "value": 27.41, "conditions": "at 153 K", "source": "Yao et al., Inorganic Chemistry, 2002; COD 4319064"}, {"quantity": "a", "value": 6.586, "conditions": "at 153 K", "source": "Yao et al., Inorganic Chemistry, 2002; COD 4319064"}, {"quantity": "b", "value": 6.856, "conditions": "at 153 K", "source": "Yao et al., Inorganic Chemistry, 2002; COD 4319064"}, {"quantity": "c", "value": 17.981, "conditions": "at 153 K", "source": "Yao et al., Inorganic Chemistry, 2002; COD 4319064"}, {"quantity": "β", "value": 109.07, "conditions": "at 153 K", "source": "Yao et al., Inorganic Chemistry, 2002; COD 4319064"}], "calculated": {"the local density approximation": [{"method": "LDA", "program": "our DFT code", "values": {"volume": 25.42, "a": 6.488, "b": 6.632, "c": 17.401, "β": 108.07}, "minus_measured": {"volume": -1.99, "a": -0.098, "b": -0.224, "c": -0.58, "β": -1.0}, "volume_above_measured_percent": -7.2, "vCPU_hours": 0.53, "longest_run": "Our DFT code, LDA single point (28 atoms, 12 k-points, spin-polarised): 27 s on 4 vCPUs (AMD EPYC)"}], "GGAs": [{"method": "AM05", "program": "VASP 6.6.1", "values": {"volume": 27.96, "a": 6.616, "b": 6.835, "c": 18.143, "β": 107.43}, "minus_measured": {"volume": 0.55, "a": 0.03, "b": -0.021, "c": 0.162, "β": -1.64}, "volume_above_measured_percent": 2.0}, {"method": "BLYP", "program": "our DFT code", "caution": "Some of these results are doubtful; see the notes after them.", "values": {"volume": 34.56}, "minus_measured": {"volume": 7.15}, "volume_above_measured_percent": 26.1, "vCPU_hours": 0.58, "longest_run": "Our DFT code, BLYP single point (28 atoms, 12 k-points, spin-polarised): 26 s on 4 vCPUs (AMD EPYC)", "notes_on_the_results": {"notes": ["Its relaxation moved far from the starting structure, so its bonding may differ from the real crystal's."]}}, {"method": "PBE", "program": "VASP 6.6.1", "values": {"volume": 29.22, "a": 6.736, "b": 6.963, "c": 18.303, "β": 107.61}, "minus_measured": {"volume": 1.81, "a": 0.15, "b": 0.107, "c": 0.322, "β": -1.46}, "volume_above_measured_percent": 6.6}, {"method": "PBE", "program": "our DFT code", "values": {"volume": 29.23, "a": 6.738, "b": 6.961, "c": 18.304, "β": 107.55}, "minus_measured": {"volume": 1.82, "a": 0.152, "b": 0.105, "c": 0.323, "β": -1.52}, "volume_above_measured_percent": 6.7, "vCPU_hours": 0.59, "longest_run": "Our DFT code, PBE single point with band energies (28 atoms, 12 k-points, bands at 57 k-points): 49 s on 16 vCPUs (AMD EPYC)"}, {"method": "PBEsol", "program": "our DFT code", "values": {"volume": 26.84, "a": 6.56, "b": 6.737, "c": 17.858, "β": 107.8}, "minus_measured": {"volume": -0.57, "a": -0.026, "b": -0.119, "c": -0.123, "β": -1.27}, "volume_above_measured_percent": -2.1, "vCPU_hours": 0.4, "longest_run": "Our DFT code, PBEsol single point (28 atoms, 12 k-points, spin-polarised): 28 s on 4 vCPUs (AMD EPYC)"}, {"method": "PBEsol", "program": "VASP 6.6.1", "values": {"volume": 26.87, "a": 6.56, "b": 6.748, "c": 17.858, "β": 107.86}, "minus_measured": {"volume": -0.54, "a": -0.026, "b": -0.108, "c": -0.123, "β": -1.21}, "volume_above_measured_percent": -1.9}, {"method": "revPBE", "program": "our DFT code", "values": {"volume": 32.62, "a": 6.913, "b": 7.36, "c": 18.779, "β": 107.08}, "minus_measured": {"volume": 5.21, "a": 0.327, "b": 0.504, "c": 0.798, "β": -1.99}, "volume_above_measured_percent": 19.0, "vCPU_hours": 0.47, "longest_run": "Our DFT code, revPBE single point (28 atoms, 12 k-points, spin-polarised): 26 s on 4 vCPUs (AMD EPYC)"}, {"method": "RPBE", "program": "our DFT code", "caution": "Some of these results are doubtful; see the notes after them.", "values": {"volume": 33.86, "a": 6.953, "b": 7.567, "c": 18.785, "β": 106.41}, "minus_measured": {"volume": 6.45, "a": 0.367, "b": 0.711, "c": 0.804, "β": -2.66}, "volume_above_measured_percent": 23.5, "vCPU_hours": 0.54, "longest_run": "Our DFT code, RPBE single point (28 atoms, 12 k-points, spin-polarised): 28 s on 4 vCPUs (AMD EPYC)", "notes_on_the_results": {"notes": ["Its relaxation moved far from the starting structure, so its bonding may differ from the real crystal's."]}}], "GGAs with dispersion forces": [{"method": "BEEF-vdW", "program": "VASP 6.6.1", "values": {"volume": 29.89, "a": 6.795, "b": 7.056, "c": 18.374, "β": 108.2}, "minus_measured": {"volume": 2.48, "a": 0.209, "b": 0.2, "c": 0.393, "β": -0.87}, "volume_above_measured_percent": 9.1}, {"method": "optB86b-vdW", "program": "VASP 6.6.1", "values": {"volume": 26.91, "a": 6.579, "b": 6.777, "c": 17.813, "β": 108.44}, "minus_measured": {"volume": -0.5, "a": -0.007, "b": -0.079, "c": -0.168, "β": -0.63}, "volume_above_measured_percent": -1.8}, {"method": "optB88-vdW", "program": "VASP 6.6.1", "values": {"volume": 27.35, "a": 6.635, "b": 6.823, "c": 17.822, "β": 108.35}, "minus_measured": {"volume": -0.06, "a": 0.049, "b": -0.033, "c": -0.159, "β": -0.72}, "volume_above_measured_percent": -0.2}, {"method": "PBE+D3", "program": "our DFT code", "values": {"volume": 26.73, "a": 6.553, "b": 6.739, "c": 17.88, "β": 108.58}, "minus_measured": {"volume": -0.68, "a": -0.033, "b": -0.117, "c": -0.101, "β": -0.49}, "volume_above_measured_percent": -2.5, "vCPU_hours": 0.44, "longest_run": "Our DFT code, PBE+D3 single point (28 atoms, 12 k-points, spin-polarised): 25 s on 4 vCPUs (AMD EPYC)"}, {"method": "rev-vdW-DF2", "program": "VASP 6.6.1", "values": {"volume": 27.09, "a": 6.601, "b": 6.791, "c": 17.82, "β": 108.26}, "minus_measured": {"volume": -0.32, "a": 0.015, "b": -0.065, "c": -0.161, "β": -0.81}, "volume_above_measured_percent": -1.1}, {"method": "revPBE+D3", "program": "our DFT code", "values": {"volume": 26.42, "a": 6.491, "b": 6.699, "c": 18.028, "β": 109.29}, "minus_measured": {"volume": -0.99, "a": -0.095, "b": -0.157, "c": 0.047, "β": 0.22}, "volume_above_measured_percent": -3.6, "vCPU_hours": 0.48, "longest_run": "Our DFT code, revPBE+D3 single point with band energies (28 atoms, 18 k-points, bands at 58 k-points): 38 s on 16 vCPUs (AMD EPYC)"}, {"method": "rVV10", "program": "VASP 6.6.1", "values": {"volume": 27.64, "a": 6.683, "b": 6.847, "c": 17.817, "β": 108.3}, "minus_measured": {"volume": 0.23, "a": 0.097, "b": -0.009, "c": -0.164, "β": -0.77}, "volume_above_measured_percent": 0.9}, {"method": "vdW-DF-cx", "program": "VASP 6.6.1", "values": {"volume": 26.72, "a": 6.542, "b": 6.746, "c": 17.877, "β": 108.54}, "minus_measured": {"volume": -0.69, "a": -0.044, "b": -0.11, "c": -0.104, "β": -0.53}, "volume_above_measured_percent": -2.5}, {"method": "vdW-DF2", "program": "VASP 6.6.1", "values": {"volume": 30.48, "a": 6.933, "b": 7.114, "c": 18.219, "β": 108.23}, "minus_measured": {"volume": 3.07, "a": 0.347, "b": 0.258, "c": 0.238, "β": -0.84}, "volume_above_measured_percent": 11.2}, {"method": "vdW-DF3-opt2", "program": "VASP 6.6.1", "values": {"volume": 26.77, "a": 6.582, "b": 6.762, "c": 17.733, "β": 108.29}, "minus_measured": {"volume": -0.64, "a": -0.004, "b": -0.094, "c": -0.248, "β": -0.78}, "volume_above_measured_percent": -2.3}], "meta-GGAs": [{"method": "LAK", "program": "VASP 6.6.1", "values": {"volume": 29.27, "a": 6.811, "b": 7.057, "c": 17.939, "β": 108.13}, "minus_measured": {"volume": 1.86, "a": 0.225, "b": 0.201, "c": -0.042, "β": -0.94}, "volume_above_measured_percent": 6.8}, {"method": "MS2", "program": "VASP 6.6.1", "values": {"volume": 27.64, "a": 6.604, "b": 6.846, "c": 17.967, "β": 107.67}, "minus_measured": {"volume": 0.23, "a": 0.018, "b": -0.01, "c": -0.014, "β": -1.4}, "volume_above_measured_percent": 0.9}, {"method": "revTPSS", "program": "VASP 6.6.1", "values": {"volume": 27.89, "a": 6.595, "b": 6.837, "c": 18.185, "β": 107.76}, "minus_measured": {"volume": 0.48, "a": 0.009, "b": -0.019, "c": 0.204, "β": -1.31}, "volume_above_measured_percent": 1.8}, {"method": "r²SCAN", "program": "our DFT code", "values": {"volume": 28.2, "a": 6.658, "b": 6.904, "c": 18.065, "β": 108.04}, "minus_measured": {"volume": 0.79, "a": 0.072, "b": 0.048, "c": 0.084, "β": -1.03}, "volume_above_measured_percent": 2.9, "vCPU_hours": 0.7, "longest_run": "Our DFT code, r²SCAN single point with band energies (28 atoms, 12 k-points, bands at 58 k-points): 34 s on 16 vCPUs (Intel Xeon)"}, {"method": "r²SCAN", "program": "VASP 6.6.1", "values": {"volume": 28.26, "a": 6.657, "b": 6.913, "c": 18.087, "β": 108.11}, "minus_measured": {"volume": 0.85, "a": 0.071, "b": 0.057, "c": 0.106, "β": -0.96}, "volume_above_measured_percent": 3.1}, {"method": "r²SCAN", "program": "ABINIT 10.8.3", "values": {"volume": 28.37, "a": 6.667, "b": 6.919, "c": 18.107, "β": 108.02}, "minus_measured": {"volume": 0.96, "a": 0.081, "b": 0.063, "c": 0.126, "β": -1.05}, "volume_above_measured_percent": 3.5}, {"method": "r²SCAN+D3", "program": "our DFT code", "values": {"volume": 26.97, "a": 6.577, "b": 6.79, "c": 17.807, "β": 108.27}, "minus_measured": {"volume": -0.44, "a": -0.009, "b": -0.066, "c": -0.174, "β": -0.8}, "volume_above_measured_percent": -1.6, "vCPU_hours": 0.6, "longest_run": "Our DFT code, r²SCAN+D3 single point with band energies (28 atoms, 12 k-points, bands at 58 k-points): 30 s on 16 vCPUs (Intel Xeon)"}, {"method": "r²SCAN+D4", "program": "our DFT code", "values": {"volume": 27.34, "a": 6.6, "b": 6.823, "c": 17.89, "β": 108.18}, "minus_measured": {"volume": -0.07, "a": 0.014, "b": -0.033, "c": -0.091, "β": -0.89}, "volume_above_measured_percent": -0.2, "vCPU_hours": 0.58, "longest_run": "Our DFT code, r²SCAN+D4 single point with band energies (28 atoms, 12 k-points, bands at 58 k-points): 37 s on 16 vCPUs (Intel Xeon)"}, {"method": "r²SCAN+rVV10", "program": "our DFT code", "values": {"volume": 26.91, "a": 6.57, "b": 6.784, "c": 17.804, "β": 108.32}, "minus_measured": {"volume": -0.5, "a": -0.016, "b": -0.072, "c": -0.177, "β": -0.75}, "volume_above_measured_percent": -1.8, "vCPU_hours": 0.56, "longest_run": "Our DFT code, r²SCAN+rVV10 relaxation (28 atoms, 12 k-points, 8 steps): 43 s on 16 vCPUs (AMD EPYC)"}], "hybrid functionals": [{"method": "B3LYP", "program": "our DFT code", "caution": "Some of these results are doubtful; see the notes after them.", "values": {"volume": 32.66, "a": 6.909, "b": 7.481, "c": 18.422, "β": 106.13}, "minus_measured": {"volume": 5.25, "a": 0.323, "b": 0.625, "c": 0.441, "β": -2.94}, "volume_above_measured_percent": 19.2, "vCPU_hours": 3.2, "longest_run": "Our DFT code, B3LYP relaxation (28 atoms, 9 k-points, 10 steps): 5.5 min on 16 vCPUs (Intel Xeon)", "notes_on_the_results": {"notes": ["Its relaxation moved far from the starting structure, so its bonding may differ from the real crystal's."]}}, {"method": "HSE06", "program": "our DFT code", "values": {"volume": 29.1, "a": 6.705, "b": 7.001, "c": 18.233, "β": 107.85}, "minus_measured": {"volume": 1.69, "a": 0.119, "b": 0.145, "c": 0.252, "β": -1.22}, "volume_above_measured_percent": 6.2, "vCPU_hours": 2.3, "longest_run": "Our DFT code, HSE06 relaxation (28 atoms, 9 k-points, 10 steps): 3.3 min on 16 vCPUs (AMD EPYC)"}, {"method": "HSE06", "program": "VASP 6.6.1", "values": {"volume": 29.12, "a": 6.713, "b": 6.997, "c": 18.253, "β": 108.01}, "minus_measured": {"volume": 1.71, "a": 0.127, "b": 0.141, "c": 0.272, "β": -1.06}, "volume_above_measured_percent": 6.3}, {"method": "HSE06+D3", "program": "our DFT code", "values": {"volume": 25.78, "a": 6.481, "b": 6.678, "c": 17.605, "β": 108.7}, "minus_measured": {"volume": -1.63, "a": -0.105, "b": -0.178, "c": -0.376, "β": -0.37}, "volume_above_measured_percent": -5.9, "vCPU_hours": 1.2, "longest_run": "Our DFT code, HSE06+D3 relaxation (28 atoms, 9 k-points, 8 steps): 82 s on 16 vCPUs (AMD EPYC)"}, {"method": "HSEsol", "program": "our DFT code", "values": {"volume": 27.09, "a": 6.569, "b": 6.791, "c": 17.862, "β": 107.82}, "minus_measured": {"volume": -0.32, "a": -0.017, "b": -0.065, "c": -0.119, "β": -1.25}, "volume_above_measured_percent": -1.1, "vCPU_hours": 11, "longest_run": "Our DFT code, HSEsol relaxation (28 atoms, 9 k-points, 9 steps): 20 min on 16 vCPUs (Intel Xeon)"}, {"method": "PBE0", "program": "our DFT code", "values": {"volume": 29.06, "a": 6.7, "b": 7, "c": 18.227, "β": 107.85}, "minus_measured": {"volume": 1.65, "a": 0.114, "b": 0.144, "c": 0.246, "β": -1.22}, "volume_above_measured_percent": 6.0, "vCPU_hours": 1.4, "longest_run": "Our DFT code, PBE0 relaxation (28 atoms, 9 k-points, 8 steps): 2.1 min on 16 vCPUs (AMD EPYC)"}, {"method": "r²SCAN0", "program": "our DFT code", "values": {"volume": 28.38, "a": 6.65, "b": 6.962, "c": 18.076, "β": 108.3}, "minus_measured": {"volume": 0.97, "a": 0.064, "b": 0.106, "c": 0.095, "β": -0.77}, "volume_above_measured_percent": 3.5, "vCPU_hours": 2.4, "longest_run": "Our DFT code, r²SCAN0 relaxation (28 atoms, 9 k-points, 9 steps): 4.4 min on 16 vCPUs (Intel Xeon)"}, {"method": "r²SCANh", "program": "our DFT code", "values": {"volume": 28.28, "a": 6.655, "b": 6.933, "c": 18.073, "β": 108.24}, "minus_measured": {"volume": 0.87, "a": 0.069, "b": 0.077, "c": 0.092, "β": -0.83}, "volume_above_measured_percent": 3.2, "vCPU_hours": 1.2, "longest_run": "Our DFT code, r²SCANh relaxation (28 atoms, 9 k-points, 8 steps): 79 s on 16 vCPUs (AMD EPYC)"}]}, "without_a_value": [{"methods": ["SCAN in VASP"], "why": "Our set-up doesn't run it."}, {"methods": ["r²SCAN-L in VASP"], "why": "Our set-up doesn't run it."}, {"methods": ["OFR2 in VASP"], "why": "Our set-up doesn't run it."}]}